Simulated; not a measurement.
{"formula": "RbSc(SeO3)2", "space_group": "P6_3mc", "property": "cell", "units": {"volume": "Å³ per atom", "a": "Å", "c": "Å"}, "notes": ["The measured volume is a single paper's, mostly at room temperature, and other papers' can differ from it by 1 or 2%.", "A calculated cell leaves out zero-point and thermal expansion, unless its method names them.", "The starting structure is a measured one from the Crystallography Open Database, with 20 atoms in the primitive cell.", "A method without structure_from relaxed the crystal itself. Its time sums all of its runs on this crystal, with any search of magnetic orders. A method with structure_from starts from that ground state, whose runs its time leaves out, and so does one with relaxed_again_from, which then relaxes the crystal by its own method. Runs on elements and free atoms, which many crystals share, are mostly left out too. Machines differ, so like runs' times can differ severalfold. K-points are counted before symmetry."], "measured": [{"quantity": "volume", "value": 16.57, "conditions": "at 298 K", "source": "Song and Ok, Inorganic Chemistry, 2015; COD 4342920"}, {"quantity": "a", "value": 5.593, "conditions": "at 298 K", "source": "Song and Ok, Inorganic Chemistry, 2015; COD 4342920"}, {"quantity": "c", "value": 12.233, "conditions": "at 298 K", "source": "Song and Ok, Inorganic Chemistry, 2015; COD 4342920"}], "calculated": {"the local density approximation": [{"method": "LDA", "program": "our DFT code", "values": {"volume": 15.31, "a": 5.568, "c": 11.403}, "minus_measured": {"volume": -1.26, "a": -0.025, "c": -0.83}, "volume_above_measured_percent": -7.6, "vCPU_hours": 0.13, "longest_run": "Our DFT code, LDA single point (20 atoms, 196 k-points): 22 s on 4 vCPUs (Intel Xeon)"}], "GGAs": [{"method": "AM05", "program": "VASP 6.6.1", "values": {"volume": 17.38, "a": 5.629, "c": 12.669}, "minus_measured": {"volume": 0.81, "a": 0.036, "c": 0.436}, "volume_above_measured_percent": 4.9}, {"method": "BLYP", "program": "our DFT code", "values": {"volume": 18.65, "a": 5.725, "c": 13.144}, "minus_measured": {"volume": 2.08, "a": 0.132, "c": 0.911}, "volume_above_measured_percent": 12.6, "vCPU_hours": 0.13, "longest_run": "Our DFT code, BLYP single point with band energies (20 atoms, 32 k-points, bands at 39 k-points): 29 s on 4 vCPUs (Intel Xeon)"}, {"method": "PBE", "program": "VASP 6.6.1", "values": {"volume": 17.84, "a": 5.677, "c": 12.787}, "minus_measured": {"volume": 1.27, "a": 0.084, "c": 0.554}, "volume_above_measured_percent": 7.7}, {"method": "PBE", "program": "our DFT code", "values": {"volume": 17.85, "a": 5.673, "c": 12.808}, "minus_measured": {"volume": 1.28, "a": 0.08, "c": 0.575}, "volume_above_measured_percent": 7.7, "vCPU_hours": 0.23, "longest_run": "Our DFT code, PBE single point with band energies (20 atoms, 32 k-points, bands at 37 k-points): 85 s on 4 vCPUs (Intel Xeon)"}, {"method": "PBEsol", "program": "our DFT code", "values": {"volume": 16.57, "a": 5.616, "c": 12.132}, "minus_measured": {"volume": 0.0, "a": 0.023, "c": -0.101}, "volume_above_measured_percent": 0.0, "vCPU_hours": 0.19, "longest_run": "Our DFT code, PBEsol single point with band energies (20 atoms, 32 k-points, bands at 37 k-points): 78 s on 4 vCPUs (Intel Xeon)"}, {"method": "PBEsol", "program": "VASP 6.6.1", "values": {"volume": 16.64, "a": 5.621, "c": 12.168}, "minus_measured": {"volume": 0.07, "a": 0.028, "c": -0.065}, "volume_above_measured_percent": 0.4}, {"method": "revPBE", "program": "our DFT code", "values": {"volume": 19.15, "a": 5.714, "c": 13.544}, "minus_measured": {"volume": 2.58, "a": 0.121, "c": 1.311}, "volume_above_measured_percent": 15.6, "vCPU_hours": 0.16, "longest_run": "Our DFT code, revPBE relaxation (20 atoms, 32 k-points, 7 steps): 29 s on 4 vCPUs (Intel Xeon)"}, {"method": "RPBE", "program": "our DFT code", "values": {"volume": 19.39, "a": 5.728, "c": 13.653}, "minus_measured": {"volume": 2.82, "a": 0.135, "c": 1.42}, "volume_above_measured_percent": 17.0, "vCPU_hours": 0.19, "longest_run": "Our DFT code, RPBE single point with band energies (20 atoms, 32 k-points, bands at 40 k-points): 75 s on 4 vCPUs (Intel Xeon)"}], "GGAs with dispersion forces": [{"method": "BEEF-vdW", "program": "VASP 6.6.1", "values": {"volume": 18.07, "a": 5.704, "c": 12.83}, "minus_measured": {"volume": 1.5, "a": 0.111, "c": 0.597}, "volume_above_measured_percent": 9.1}, {"method": "optB86b-vdW", "program": "VASP 6.6.1", "values": {"volume": 16.39, "a": 5.659, "c": 11.824}, "minus_measured": {"volume": -0.18, "a": 0.066, "c": -0.409}, "volume_above_measured_percent": -1.1}, {"method": "optB88-vdW", "program": "VASP 6.6.1", "values": {"volume": 16.49, "a": 5.67, "c": 11.845}, "minus_measured": {"volume": -0.08, "a": 0.077, "c": -0.388}, "volume_above_measured_percent": -0.5}, {"method": "PBE+D3", "program": "our DFT code", "values": {"volume": 16.77, "a": 5.652, "c": 12.123}, "minus_measured": {"volume": 0.2, "a": 0.059, "c": -0.11}, "volume_above_measured_percent": 1.2, "vCPU_hours": 0.19, "longest_run": "Our DFT code, PBE+D3 single point with band energies (20 atoms, 32 k-points, bands at 38 k-points): 71 s on 4 vCPUs (Intel Xeon)"}, {"method": "rev-vdW-DF2", "program": "VASP 6.6.1", "values": {"volume": 16.55, "a": 5.659, "c": 11.935}, "minus_measured": {"volume": -0.02, "a": 0.066, "c": -0.298}, "volume_above_measured_percent": -0.1}, {"method": "revPBE+D3", "program": "our DFT code", "values": {"volume": 16.96, "a": 5.668, "c": 12.192}, "minus_measured": {"volume": 0.39, "a": 0.075, "c": -0.041}, "volume_above_measured_percent": 2.3, "vCPU_hours": 0.1, "longest_run": "Our DFT code, revPBE+D3 single point with band energies (20 atoms, 32 k-points, bands at 37 k-points): 25 s on 4 vCPUs (Intel Xeon)"}, {"method": "rVV10", "program": "VASP 6.6.1", "values": {"volume": 16.62, "a": 5.7, "c": 11.815}, "minus_measured": {"volume": 0.05, "a": 0.107, "c": -0.418}, "volume_above_measured_percent": 0.3}, {"method": "vdW-DF-cx", "program": "VASP 6.6.1", "values": {"volume": 16.41, "a": 5.646, "c": 11.886}, "minus_measured": {"volume": -0.16, "a": 0.053, "c": -0.347}, "volume_above_measured_percent": -1.0}, {"method": "vdW-DF2", "program": "VASP 6.6.1", "values": {"volume": 17.62, "a": 5.76, "c": 12.26}, "minus_measured": {"volume": 1.05, "a": 0.167, "c": 0.027}, "volume_above_measured_percent": 6.3}, {"method": "vdW-DF3-opt2", "program": "VASP 6.6.1", "values": {"volume": 16.3, "a": 5.652, "c": 11.782}, "minus_measured": {"volume": -0.27, "a": 0.059, "c": -0.451}, "volume_above_measured_percent": -1.6}], "meta-GGAs": [{"method": "LAK", "program": "VASP 6.6.1", "values": {"volume": 16.73, "a": 5.641, "c": 12.141}, "minus_measured": {"volume": 0.16, "a": 0.048, "c": -0.092}, "volume_above_measured_percent": 0.9}, {"method": "MS2", "program": "VASP 6.6.1", "values": {"volume": 16.94, "a": 5.619, "c": 12.393}, "minus_measured": {"volume": 0.37, "a": 0.026, "c": 0.16}, "volume_above_measured_percent": 2.3}, {"method": "revTPSS", "program": "VASP 6.6.1", "values": {"volume": 17.32, "a": 5.649, "c": 12.537}, "minus_measured": {"volume": 0.75, "a": 0.056, "c": 0.304}, "volume_above_measured_percent": 4.5}, {"method": "r²SCAN", "program": "our DFT code", "values": {"volume": 16.78, "a": 5.622, "c": 12.263}, "minus_measured": {"volume": 0.21, "a": 0.029, "c": 0.03}, "volume_above_measured_percent": 1.3, "vCPU_hours": 0.11, "longest_run": "Our DFT code, r²SCAN single point (20 atoms, 32 k-points, spin-polarised): 14 s on 4 vCPUs (AMD EPYC)"}, {"method": "r²SCAN", "program": "VASP 6.6.1", "values": {"volume": 16.79, "a": 5.622, "c": 12.27}, "minus_measured": {"volume": 0.22, "a": 0.029, "c": 0.037}, "volume_above_measured_percent": 1.3}, {"method": "r²SCAN+D3", "program": "our DFT code", "values": {"volume": 16.3, "a": 5.613, "c": 11.945}, "minus_measured": {"volume": -0.27, "a": 0.02, "c": -0.288}, "volume_above_measured_percent": -1.7, "vCPU_hours": 0.16, "longest_run": "Our DFT code, r²SCAN+D3 single point (20 atoms, 32 k-points, spin-polarised): 25 s on 4 vCPUs (Intel Xeon)"}, {"method": "r²SCAN+D4", "program": "our DFT code", "values": {"volume": 16.39, "a": 5.614, "c": 12.01}, "minus_measured": {"volume": -0.18, "a": 0.021, "c": -0.223}, "volume_above_measured_percent": -1.1, "vCPU_hours": 0.15, "longest_run": "Our DFT code, r²SCAN+D4 single point (20 atoms, 32 k-points, spin-polarised): 26 s on 4 vCPUs (Intel Xeon)"}, {"method": "r²SCAN+rVV10", "program": "our DFT code", "values": {"volume": 16.17, "a": 5.615, "c": 11.841}, "minus_measured": {"volume": -0.4, "a": 0.022, "c": -0.392}, "volume_above_measured_percent": -2.4, "vCPU_hours": 0.19, "longest_run": "Our DFT code, r²SCAN+rVV10 single point with band energies (20 atoms, 32 k-points, bands at 13 k-points): 43 s on 4 vCPUs (Intel Xeon)"}], "hybrid functionals": [{"method": "B3LYP", "program": "our DFT code", "values": {"volume": 17.87, "a": 5.654, "c": 12.911}, "minus_measured": {"volume": 1.3, "a": 0.061, "c": 0.678}, "volume_above_measured_percent": 7.9, "vCPU_hours": 0.63, "longest_run": "Our DFT code, B3LYP relaxation (20 atoms, 18 k-points, 7 steps): 63 s on 16 vCPUs (AMD EPYC)"}, {"method": "HSE06", "program": "our DFT code", "values": {"volume": 17.3, "a": 5.61, "c": 12.692}, "minus_measured": {"volume": 0.73, "a": 0.017, "c": 0.459}, "volume_above_measured_percent": 4.4, "vCPU_hours": 0.43, "longest_run": "Our DFT code, HSE06 relaxation (20 atoms, 18 k-points, 6 steps): 38 s on 16 vCPUs (AMD EPYC)"}, {"method": "HSE06", "program": "VASP 6.6.1", "values": {"volume": 17.33, "a": 5.608, "c": 12.724}, "minus_measured": {"volume": 0.76, "a": 0.015, "c": 0.491}, "volume_above_measured_percent": 4.6}, {"method": "HSE06+D3", "program": "our DFT code", "values": {"volume": 16.07, "a": 5.585, "c": 11.902}, "minus_measured": {"volume": -0.5, "a": -0.008, "c": -0.331}, "volume_above_measured_percent": -3.0, "vCPU_hours": 0.54, "longest_run": "Our DFT code, HSE06 single point with band energies (20 atoms, 32 k-points, bands at 1 k-point): 45 s on 16 vCPUs (Intel Xeon)"}, {"method": "HSEsol", "program": "our DFT code", "values": {"volume": 16.38, "a": 5.571, "c": 12.189}, "minus_measured": {"volume": -0.19, "a": -0.022, "c": -0.044}, "volume_above_measured_percent": -1.1, "vCPU_hours": 1.3, "longest_run": "Our DFT code, HSEsol relaxation (20 atoms, 18 k-points, 6 steps): 3.3 min on 16 vCPUs (AMD EPYC)"}, {"method": "PBE0", "program": "our DFT code", "values": {"volume": 17.26, "a": 5.61, "c": 12.668}, "minus_measured": {"volume": 0.69, "a": 0.017, "c": 0.435}, "volume_above_measured_percent": 4.2, "vCPU_hours": 0.83, "longest_run": "Our DFT code, PBE0 single point with band energies (20 atoms, 32 k-points, bands at 1 k-point): 1.9 min on 16 vCPUs (AMD EPYC)"}, {"method": "r²SCAN0", "program": "our DFT code", "values": {"volume": 16.58, "a": 5.584, "c": 12.278}, "minus_measured": {"volume": 0.01, "a": -0.009, "c": 0.045}, "volume_above_measured_percent": 0.0, "vCPU_hours": 0.64, "longest_run": "Our DFT code, r²SCAN0 relaxation (20 atoms, 18 k-points, 6 steps): 58 s on 16 vCPUs (AMD EPYC)"}, {"method": "r²SCANh", "program": "our DFT code", "values": {"volume": 16.69, "a": 5.605, "c": 12.269}, "minus_measured": {"volume": 0.12, "a": 0.012, "c": 0.036}, "volume_above_measured_percent": 0.7, "vCPU_hours": 0.55, "longest_run": "Our DFT code, r²SCANh relaxation (20 atoms, 18 k-points, 6 steps): 44 s on 16 vCPUs (AMD EPYC)"}]}, "without_a_value": [{"methods": ["SCAN in VASP"], "why": "Our set-up doesn't run it."}, {"methods": ["r²SCAN in ABINIT"]}, {"methods": ["r²SCAN-L in VASP"], "why": "Our set-up doesn't run it."}, {"methods": ["OFR2 in VASP"], "why": "Our set-up doesn't run it."}]}